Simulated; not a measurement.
{"formula": "MoSe2", "space_group": "P6_3/mmc", "property": "cell", "units": {"volume": "Å³ per atom", "a": "Å", "c": "Å"}, "notes": ["The measured volume is a single paper's, mostly at room temperature, and other papers' can differ from it by 1 or 2%.", "A calculated cell leaves out zero-point and thermal expansion, unless its method names them.", "The starting structure is a calculated one from the Materials Project, with 6 atoms in the primitive cell.", "The ground states with a U are in PBE+U (U = 4.38 eV on Mo).", "A method without structure_from relaxed the crystal itself. Its time sums all of its runs on this crystal, with any search of magnetic orders. A method with structure_from starts from that ground state, whose runs its time leaves out, and so does one with relaxed_again_from, which then relaxes the crystal by its own method. Runs on elements and free atoms, which many crystals share, are mostly left out too. Machines differ, so like runs' times can differ severalfold. K-points are counted before symmetry."], "caution": "Some of these results are doubtful; see the notes after them.", "measured": [{"quantity": "volume", "value": 20.13, "conditions": "at an unlisted temperature", "source": "James and Lavik, Acta Crystallographica 16, 1183, 1963; COD 2310945"}, {"quantity": "a", "value": 3.288, "conditions": "at an unlisted temperature", "source": "James and Lavik, Acta Crystallographica 16, 1183, 1963; COD 2310945"}, {"quantity": "c", "value": 12.9, "conditions": "at an unlisted temperature", "source": "James and Lavik, Acta Crystallographica 16, 1183, 1963; COD 2310945"}], "calculated": {"the local density approximation": [{"method": "LDA", "program": "our DFT code", "values": {"volume": 19.4, "a": 3.248, "c": 12.741}, "minus_measured": {"volume": -0.73, "a": -0.04, "c": -0.159}, "volume_above_measured_percent": -3.6, "vCPU_hours": 0.064, "longest_run": "Our DFT code, LDA relaxation (6 atoms, 98 k-points, 10 steps): 19 s on 4 vCPUs (Intel Xeon)"}], "GGAs": [{"method": "AM05", "program": "VASP 6.6.1", "caution": "Some of these results are doubtful; see the notes after them.", "values": {"volume": 36.37}, "minus_measured": {"volume": 16.24}, "volume_above_measured_percent": 80.7}, {"method": "BLYP", "program": "our DFT code", "caution": "Some of these results are doubtful; see the notes after them.", "values": {"volume": 40.07}, "minus_measured": {"volume": 19.94}, "volume_above_measured_percent": 99.1, "vCPU_hours": 0.28, "longest_run": "Our DFT code, BLYP relaxation (6 atoms, 242 k-points, 21 steps): 2.5 min on 4 vCPUs (AMD EPYC)"}, {"method": "PBE", "program": "VASP 6.6.1", "values": {"volume": 24.11, "a": 3.321, "c": 15.143}, "minus_measured": {"volume": 3.98, "a": 0.033, "c": 2.243}, "volume_above_measured_percent": 19.8}, {"method": "PBE", "program": "our DFT code", "values": {"volume": 24.08, "a": 3.321, "c": 15.133}, "minus_measured": {"volume": 3.95, "a": 0.033, "c": 2.233}, "volume_above_measured_percent": 19.6, "vCPU_hours": 0.13, "longest_run": "Our DFT code, PBE relaxation (6 atoms, 98 k-points, 16 steps): 73 s on 4 vCPUs (Intel Xeon)"}, {"method": "PBEsol", "program": "our DFT code", "values": {"volume": 20.24, "a": 3.269, "c": 13.123}, "minus_measured": {"volume": 0.11, "a": -0.019, "c": 0.223}, "volume_above_measured_percent": 0.6, "vCPU_hours": 0.059, "longest_run": "Our DFT code, PBEsol single point with band energies (6 atoms, 300 k-points, bands at 97 k-points): 15 s on 4 vCPUs (Intel Xeon)"}, {"method": "PBEsol", "program": "VASP 6.6.1", "values": {"volume": 20.26, "a": 3.27, "c": 13.123}, "minus_measured": {"volume": 0.13, "a": -0.018, "c": 0.223}, "volume_above_measured_percent": 0.6}, {"method": "revPBE", "program": "our DFT code", "caution": "Some of these results are doubtful; see the notes after them.", "values": {"volume": 30.93, "a": 3.342, "c": 19.193}, "minus_measured": {"volume": 10.8, "a": 0.054, "c": 6.293}, "volume_above_measured_percent": 53.7, "vCPU_hours": 0.38, "longest_run": "Our DFT code, revPBE relaxation (6 atoms, 98 k-points, 24 steps): 2.7 min on 4 vCPUs (Intel Xeon)"}, {"method": "RPBE", "program": "our DFT code", "caution": "Some of these results are doubtful; see the notes after them.", "values": {"volume": 28.32, "a": 3.349, "c": 17.489}, "minus_measured": {"volume": 8.19, "a": 0.061, "c": 4.589}, "volume_above_measured_percent": 40.7, "vCPU_hours": 0.077, "longest_run": "Our DFT code, RPBE relaxation (6 atoms, 98 k-points, 19 steps): 44 s on 4 vCPUs (Intel Xeon)"}], "GGAs with dispersion forces": [{"method": "BEEF-vdW", "program": "VASP 6.6.1", "values": {"volume": 22.5, "a": 3.334, "c": 14.021}, "minus_measured": {"volume": 2.37, "a": 0.046, "c": 1.121}, "volume_above_measured_percent": 11.8}, {"method": "optB86b-vdW", "program": "VASP 6.6.1", "values": {"volume": 20.52, "a": 3.301, "c": 13.053}, "minus_measured": {"volume": 0.39, "a": 0.013, "c": 0.153}, "volume_above_measured_percent": 2.0}, {"method": "optB88-vdW", "program": "VASP 6.6.1", "values": {"volume": 21.1, "a": 3.332, "c": 13.17}, "minus_measured": {"volume": 0.97, "a": 0.044, "c": 0.27}, "volume_above_measured_percent": 4.8}, {"method": "PBE+D3", "program": "our DFT code", "values": {"volume": 19.73, "a": 3.277, "c": 12.73}, "minus_measured": {"volume": -0.4, "a": -0.011, "c": -0.17}, "volume_above_measured_percent": -2.0, "vCPU_hours": 0.072, "longest_run": "Our DFT code, PBE+D3 relaxation (6 atoms, 363 k-points, 2 steps): 16 s on 4 vCPUs (Intel Xeon)"}, {"method": "rev-vdW-DF2", "program": "VASP 6.6.1", "values": {"volume": 20.51, "a": 3.302, "c": 13.031}, "minus_measured": {"volume": 0.38, "a": 0.014, "c": 0.131}, "volume_above_measured_percent": 1.9}, {"method": "revPBE+D3", "program": "our DFT code", "values": {"volume": 18.93, "a": 3.252, "c": 12.4}, "minus_measured": {"volume": -1.2, "a": -0.036, "c": -0.5}, "volume_above_measured_percent": -5.9, "vCPU_hours": 0.11, "longest_run": "Our DFT code, revPBE+D3 relaxation (6 atoms, 98 k-points, 8 steps): 43 s on 4 vCPUs (Intel Xeon)"}, {"method": "rVV10", "program": "VASP 6.6.1", "values": {"volume": 21.44, "a": 3.361, "c": 13.146}, "minus_measured": {"volume": 1.31, "a": 0.073, "c": 0.246}, "volume_above_measured_percent": 6.5}, {"method": "vdW-DF-cx", "program": "VASP 6.6.1", "values": {"volume": 20.07, "a": 3.281, "c": 12.918}, "minus_measured": {"volume": -0.06, "a": -0.007, "c": 0.018}, "volume_above_measured_percent": -0.3}, {"method": "vdW-DF2", "program": "VASP 6.6.1", "values": {"volume": 23.46, "a": 3.448, "c": 13.673}, "minus_measured": {"volume": 3.33, "a": 0.16, "c": 0.773}, "volume_above_measured_percent": 16.5}, {"method": "vdW-DF3-opt2", "program": "VASP 6.6.1", "values": {"volume": 20.34, "a": 3.297, "c": 12.966}, "minus_measured": {"volume": 0.21, "a": 0.009, "c": 0.066}, "volume_above_measured_percent": 1.1}], "meta-GGAs": [{"method": "LAK", "program": "VASP 6.6.1", "values": {"volume": 22.39, "a": 3.36, "c": 13.743}, "minus_measured": {"volume": 2.26, "a": 0.072, "c": 0.843}, "volume_above_measured_percent": 11.2}, {"method": "MS2", "program": "VASP 6.6.1", "values": {"volume": 21.65, "a": 3.285, "c": 13.903}, "minus_measured": {"volume": 1.52, "a": -0.003, "c": 1.003}, "volume_above_measured_percent": 7.6}, {"method": "OFR2", "program": "VASP 6.6.1", "values": {"volume": 20.79, "a": 3.294, "c": 13.275}, "minus_measured": {"volume": 0.66, "a": 0.006, "c": 0.375}, "volume_above_measured_percent": 3.3}, {"method": "revTPSS", "program": "VASP 6.6.1", "values": {"volume": 20.85, "a": 3.276, "c": 13.463}, "minus_measured": {"volume": 0.72, "a": -0.012, "c": 0.563}, "volume_above_measured_percent": 3.6}, {"method": "r²SCAN", "program": "our DFT code", "values": {"volume": 21.71, "a": 3.32, "c": 13.643}, "minus_measured": {"volume": 1.58, "a": 0.032, "c": 0.743}, "volume_above_measured_percent": 7.9, "vCPU_hours": 0.076, "longest_run": "Our DFT code, r²SCAN relaxation (6 atoms, 98 k-points, 8 steps): 27 s on 4 vCPUs (Intel Xeon)"}, {"method": "r²SCAN", "program": "VASP 6.6.1", "values": {"volume": 21.72, "a": 3.32, "c": 13.652}, "minus_measured": {"volume": 1.59, "a": 0.032, "c": 0.752}, "volume_above_measured_percent": 7.9}, {"method": "r²SCAN", "program": "ABINIT 10.8.3", "values": {"volume": 21.71, "a": 3.323, "c": 13.624}, "minus_measured": {"volume": 1.58, "a": 0.035, "c": 0.724}, "volume_above_measured_percent": 7.9}, {"method": "r²SCAN+D3", "program": "our DFT code", "values": {"volume": 20.47, "a": 3.301, "c": 13.013}, "minus_measured": {"volume": 0.34, "a": 0.013, "c": 0.113}, "volume_above_measured_percent": 1.7, "vCPU_hours": 0.1, "longest_run": "Our DFT code, r²SCAN+D3 relaxation (6 atoms, 363 k-points, 4 steps): 19 s on 4 vCPUs (Intel Xeon)"}, {"method": "r²SCAN+D4", "program": "our DFT code", "values": {"volume": 21.05, "a": 3.334, "c": 13.119}, "minus_measured": {"volume": 0.92, "a": 0.046, "c": 0.219}, "volume_above_measured_percent": 4.6, "vCPU_hours": 0.13, "longest_run": "Our DFT code, r²SCAN+D4 single point (6 atoms, 98 k-points, spin-polarised): 37 s on 4 vCPUs (Intel Xeon)"}, {"method": "r²SCAN+rVV10", "program": "our DFT code", "values": {"volume": 20.65, "a": 3.305, "c": 13.092}, "minus_measured": {"volume": 0.52, "a": 0.017, "c": 0.192}, "volume_above_measured_percent": 2.6, "vCPU_hours": 0.19, "longest_run": "Our DFT code, r²SCAN+rVV10 relaxation (6 atoms, 98 k-points, 10 steps): 54 s on 4 vCPUs (Intel Xeon)"}, {"method": "r²SCAN-L", "program": "VASP 6.6.1", "values": {"volume": 21.85, "a": 3.331, "c": 13.643}, "minus_measured": {"volume": 1.72, "a": 0.043, "c": 0.743}, "volume_above_measured_percent": 8.6}, {"method": "SCAN", "program": "VASP 6.6.1", "values": {"volume": 21.27, "a": 3.302, "c": 13.512}, "minus_measured": {"volume": 1.14, "a": 0.014, "c": 0.612}, "volume_above_measured_percent": 5.7}], "functionals with a Hubbard U": [{"method": "PBE+U", "program": "our DFT code", "values": {"volume": 23.98, "a": 3.322, "c": 15.052}, "minus_measured": {"volume": 3.85, "a": 0.034, "c": 2.152}, "volume_above_measured_percent": 19.1, "vCPU_hours": 0.13, "longest_run": "Our DFT code, PBE+U relaxation (6 atoms, 98 k-points, 16 steps): 52 s on 4 vCPUs (Intel Xeon)"}], "hybrid functionals": [{"method": "B3LYP", "program": "our DFT code", "caution": "Some of these results are doubtful; see the notes after them.", "values": {"volume": 32.18}, "minus_measured": {"volume": 12.05}, "volume_above_measured_percent": 59.9, "vCPU_hours": 4.6, "longest_run": "Our DFT code, B3LYP relaxation (6 atoms, 72 k-points, 26 steps): 15 min on 16 vCPUs (Intel Xeon)"}, {"method": "HSE06", "program": "our DFT code", "values": {"volume": 22.69, "a": 3.282, "c": 14.598}, "minus_measured": {"volume": 2.56, "a": -0.006, "c": 1.698}, "volume_above_measured_percent": 12.7, "vCPU_hours": 1.4, "longest_run": "Our DFT code, HSE06 relaxation (6 atoms, 72 k-points, 10 steps): 4.0 min on 16 vCPUs (Intel Xeon)"}, {"method": "HSE06", "program": "VASP 6.6.1", "values": {"volume": 23.23, "a": 3.281, "c": 14.951}, "minus_measured": {"volume": 3.1, "a": -0.007, "c": 2.051}, "volume_above_measured_percent": 15.4}, {"method": "HSE06+D3", "program": "our DFT code", "values": {"volume": 18.82, "a": 3.231, "c": 12.493}, "minus_measured": {"volume": -1.31, "a": -0.057, "c": -0.407}, "volume_above_measured_percent": -6.5, "vCPU_hours": 2.1, "longest_run": "Our DFT code, HSE06+D3 relaxation (6 atoms, 98 k-points, 7 steps): 3.4 min on 16 vCPUs (Intel Xeon)"}, {"method": "HSEsol", "program": "our DFT code", "values": {"volume": 20.3, "a": 3.252, "c": 13.296}, "minus_measured": {"volume": 0.17, "a": -0.036, "c": 0.396}, "volume_above_measured_percent": 0.8, "vCPU_hours": 1.1, "longest_run": "Our DFT code, HSEsol relaxation (6 atoms, 72 k-points, 7 steps): 2.8 min on 16 vCPUs (Intel Xeon)"}, {"method": "PBE0", "program": "our DFT code", "values": {"volume": 22.64, "a": 3.28, "c": 14.578}, "minus_measured": {"volume": 2.51, "a": -0.008, "c": 1.678}, "volume_above_measured_percent": 12.5, "vCPU_hours": 0.9, "longest_run": "Our DFT code, PBE0 relaxation (6 atoms, 72 k-points, 10 steps): 1.9 min on 16 vCPUs (Intel Xeon)"}, {"method": "r²SCAN0", "program": "our DFT code", "values": {"volume": 21.28, "a": 3.283, "c": 13.677}, "minus_measured": {"volume": 1.15, "a": -0.005, "c": 0.777}, "volume_above_measured_percent": 5.7, "vCPU_hours": 0.98, "longest_run": "Our DFT code, r²SCAN0 relaxation (6 atoms, 72 k-points, 6 steps): 3.0 min on 16 vCPUs (Intel Xeon)"}, {"method": "r²SCANh", "program": "our DFT code", "values": {"volume": 21.52, "a": 3.305, "c": 13.652}, "minus_measured": {"volume": 1.39, "a": 0.017, "c": 0.752}, "volume_above_measured_percent": 6.9, "vCPU_hours": 0.41, "longest_run": "Our DFT code, r²SCANh relaxation (6 atoms, 72 k-points, 5 steps): 42 s on 16 vCPUs (Intel Xeon)"}]}, "notes_on_the_results": {"notes_on_several_methods": [{"methods": ["AM05", "BLYP", "revPBE", "RPBE", "B3LYP"], "note": "Its relaxation moved far from the starting structure, so its bonding may differ from the real crystal's."}, {"methods": ["AM05", "BLYP", "revPBE", "RPBE", "B3LYP"], "note": "Its layers, chains or molecules are all but unbound in this functional, so its volume probably depends on where the relaxation stopped."}]}}